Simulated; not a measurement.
{"formula": "KI", "space_group": "Fm-3m", "property": "cell", "units": {"volume": "Å³ per atom", "a": "Å"}, "notes": ["The measured volume is a single paper's, mostly at room temperature, and other papers' can differ from it by 1 or 2%.", "A calculated cell leaves out zero-point and thermal expansion, unless its method names them.", "The starting structure is a measured one from the Crystallography Open Database, with 2 atoms in the primitive cell.", "A method without structure_from relaxed the crystal itself. Its time sums all of its runs on this crystal, with any search of magnetic orders. A method with structure_from starts from that ground state, whose runs its time leaves out, and so does one with relaxed_again_from, which then relaxes the crystal by its own method. Runs on elements and free atoms, which many crystals share, are mostly left out too. Machines differ, so like runs' times can differ severalfold. K-points are counted before symmetry."], "measured": [{"quantity": "volume", "value": 44.1, "conditions": "at an unlisted temperature", "source": "Wyckoff, Crystal Structures, volume 1, 1963; COD 9008654"}, {"quantity": "a", "value": 7.066, "conditions": "at an unlisted temperature", "source": "Wyckoff, Crystal Structures, volume 1, 1963; COD 9008654"}], "calculated": {"the local density approximation": [{"method": "LDA", "program": "our DFT code", "values": {"volume": 39.61, "a": 6.818}, "minus_measured": {"volume": -4.49, "a": -0.248}, "volume_above_measured_percent": -10.2, "vCPU_hours": 0.0089, "longest_run": "Our DFT code, LDA relaxation (2 atoms, 5×5×5 k-mesh, 6 steps): 3 s on 4 vCPUs (Intel Xeon)"}], "GGAs": [{"method": "AM05", "program": "VASP 6.6.1", "values": {"volume": 45.65, "a": 7.148}, "minus_measured": {"volume": 1.55, "a": 0.082}, "volume_above_measured_percent": 3.5}, {"method": "BLYP", "program": "our DFT code", "values": {"volume": 49.26, "a": 7.331}, "minus_measured": {"volume": 5.16, "a": 0.265}, "volume_above_measured_percent": 11.7, "vCPU_hours": 0.01, "longest_run": "Our DFT code, BLYP relaxation (2 atoms, 5×5×5 k-mesh, 7 steps): 3 s on 4 vCPUs (Intel Xeon)"}, {"method": "PBE", "program": "VASP 6.6.1", "values": {"volume": 46.27, "a": 7.18}, "minus_measured": {"volume": 2.17, "a": 0.114}, "volume_above_measured_percent": 4.9}, {"method": "PBE", "program": "our DFT code", "values": {"volume": 46.31, "a": 7.182}, "minus_measured": {"volume": 2.21, "a": 0.116}, "volume_above_measured_percent": 5.0, "vCPU_hours": 0.026, "longest_run": "Our DFT code, PBE relaxation (2 atoms, 432 k-points, 2 steps): 11 s on 4 vCPUs (Intel Xeon)"}, {"method": "PBEsol", "program": "our DFT code", "values": {"volume": 43.01, "a": 7.007}, "minus_measured": {"volume": -1.09, "a": -0.059}, "volume_above_measured_percent": -2.5, "vCPU_hours": 0.0089, "longest_run": "Our DFT code, PBEsol single point (2 atoms, 5×5×5 k-mesh, spin-polarised): 2 s on 4 vCPUs (Intel Xeon)"}, {"method": "PBEsol", "program": "VASP 6.6.1", "values": {"volume": 42.97, "a": 7.005}, "minus_measured": {"volume": -1.13, "a": -0.061}, "volume_above_measured_percent": -2.6}, {"method": "revPBE", "program": "our DFT code", "values": {"volume": 50.5, "a": 7.393}, "minus_measured": {"volume": 6.4, "a": 0.327}, "volume_above_measured_percent": 14.5, "vCPU_hours": 0.011, "longest_run": "Our DFT code, revPBE relaxation (2 atoms, 5×5×5 k-mesh, 8 steps): 4 s on 4 vCPUs (Intel Xeon)"}, {"method": "RPBE", "program": "our DFT code", "values": {"volume": 51.2, "a": 7.427}, "minus_measured": {"volume": 7.1, "a": 0.361}, "volume_above_measured_percent": 16.1, "vCPU_hours": 0.011, "longest_run": "Our DFT code, RPBE relaxation (2 atoms, 5×5×5 k-mesh, 6 steps): 3 s on 4 vCPUs (Intel Xeon)"}, {"method": "PBEsol, at 300 K with vibrations, on the crystal relaxed again in that", "program": "Our DFT code; the learned potential PET-OMAD; the learned potential PET-MAD; the learned potential PET-OMat", "relaxed_again_from": "r²SCAN+rVV10", "calculation": "quasi-harmonic phonons", "notes": ["Learned potentials only chose its wavevectors and screened its stability."], "values": {"volume": 44.73}, "details": {"volume": "and 43.01 without them"}, "minus_measured": {"volume": 0.63}, "vCPU_hours": 1.6, "longest_run": "Our DFT code, PBEsol single point (12 atoms, 24 k-points, 530 eV cutoff): 46 s on 4 vCPUs (Intel Xeon)"}], "GGAs with dispersion forces": [{"method": "BEEF-vdW", "program": "VASP 6.6.1", "values": {"volume": 47.5, "a": 7.243}, "minus_measured": {"volume": 3.4, "a": 0.177}, "volume_above_measured_percent": 7.7}, {"method": "optB86b-vdW", "program": "VASP 6.6.1", "values": {"volume": 43.14, "a": 7.014}, "minus_measured": {"volume": -0.96, "a": -0.052}, "volume_above_measured_percent": -2.2}, {"method": "optB88-vdW", "program": "VASP 6.6.1", "values": {"volume": 43.19, "a": 7.017}, "minus_measured": {"volume": -0.91, "a": -0.049}, "volume_above_measured_percent": -2.1}, {"method": "PBE+D3", "program": "our DFT code", "values": {"volume": 42.97, "a": 7.005}, "minus_measured": {"volume": -1.13, "a": -0.061}, "volume_above_measured_percent": -2.6, "vCPU_hours": 0.028, "longest_run": "Our DFT code, PBE+D3 relaxation (2 atoms, 432 k-points, 2 steps): 12 s on 4 vCPUs (Intel Xeon)"}, {"method": "rev-vdW-DF2", "program": "VASP 6.6.1", "values": {"volume": 43.34, "a": 7.025}, "minus_measured": {"volume": -0.76, "a": -0.041}, "volume_above_measured_percent": -1.7}, {"method": "revPBE+D3", "program": "our DFT code", "values": {"volume": 43.58, "a": 7.038}, "minus_measured": {"volume": -0.52, "a": -0.028}, "volume_above_measured_percent": -1.2, "vCPU_hours": 0.01, "longest_run": "Our DFT code, revPBE+D3 single point (2 atoms, 5×5×5 k-mesh, spin-polarised): 2 s on 4 vCPUs (Intel Xeon)"}, {"method": "rVV10", "program": "VASP 6.6.1", "values": {"volume": 43.08, "a": 7.011}, "minus_measured": {"volume": -1.02, "a": -0.055}, "volume_above_measured_percent": -2.3}, {"method": "vdW-DF-cx", "program": "VASP 6.6.1", "values": {"volume": 43.92, "a": 7.056}, "minus_measured": {"volume": -0.18, "a": -0.01}, "volume_above_measured_percent": -0.4}, {"method": "vdW-DF2", "program": "VASP 6.6.1", "values": {"volume": 45.93, "a": 7.163}, "minus_measured": {"volume": 1.83, "a": 0.097}, "volume_above_measured_percent": 4.2}, {"method": "vdW-DF3-opt2", "program": "VASP 6.6.1", "values": {"volume": 42.6, "a": 6.985}, "minus_measured": {"volume": -1.5, "a": -0.081}, "volume_above_measured_percent": -3.4}], "meta-GGAs": [{"method": "LAK", "program": "VASP 6.6.1", "values": {"volume": 43.77, "a": 7.049}, "minus_measured": {"volume": -0.33, "a": -0.017}, "volume_above_measured_percent": -0.7}, {"method": "MS2", "program": "VASP 6.6.1", "values": {"volume": 44.5, "a": 7.087}, "minus_measured": {"volume": 0.4, "a": 0.021}, "volume_above_measured_percent": 0.9}, {"method": "revTPSS", "program": "VASP 6.6.1", "values": {"volume": 45.95, "a": 7.163}, "minus_measured": {"volume": 1.85, "a": 0.097}, "volume_above_measured_percent": 4.2}, {"method": "r²SCAN", "program": "our DFT code", "values": {"volume": 44.6, "a": 7.093}, "minus_measured": {"volume": 0.5, "a": 0.027}, "volume_above_measured_percent": 1.1, "vCPU_hours": 0.013, "longest_run": "Our DFT code, r²SCAN single point (2 atoms, 5×5×5 k-mesh, spin-polarised): 5 s on 4 vCPUs (Intel Xeon Platinum 8488C)"}, {"method": "r²SCAN", "program": "VASP 6.6.1", "values": {"volume": 44.55, "a": 7.09}, "minus_measured": {"volume": 0.45, "a": 0.024}, "volume_above_measured_percent": 1.0}, {"method": "r²SCAN", "program": "ABINIT 10.8.3", "values": {"volume": 44.7, "a": 7.098}, "minus_measured": {"volume": 0.6, "a": 0.032}, "volume_above_measured_percent": 1.4}, {"method": "r²SCAN+D3", "program": "our DFT code", "values": {"volume": 43.2, "a": 7.018}, "minus_measured": {"volume": -0.9, "a": -0.048}, "volume_above_measured_percent": -2.0, "vCPU_hours": 0.014, "longest_run": "Our DFT code, r²SCAN+D3 relaxation (2 atoms, 5×5×5 k-mesh, 5 steps): 4 s on 4 vCPUs (Intel Xeon)"}, {"method": "r²SCAN+D4", "program": "our DFT code", "values": {"volume": 43.88, "a": 7.054}, "minus_measured": {"volume": -0.22, "a": -0.012}, "volume_above_measured_percent": -0.5, "vCPU_hours": 0.012, "longest_run": "Our DFT code, r²SCAN+D4 single point (2 atoms, 5×5×5 k-mesh, spin-polarised): 3 s on 4 vCPUs (Intel Xeon)"}, {"method": "r²SCAN+rVV10", "program": "our DFT code", "values": {"volume": 42.98, "a": 7.006}, "minus_measured": {"volume": -1.12, "a": -0.06}, "volume_above_measured_percent": -2.5, "vCPU_hours": 0.041, "longest_run": "Our DFT code, r²SCAN+rVV10 relaxation (2 atoms, 5×5×5 k-mesh, 5 steps): 9 s on 4 vCPUs (Intel Xeon)"}, {"method": "r²SCAN-L", "program": "VASP 6.6.1", "values": {"volume": 43.59, "a": 7.039}, "minus_measured": {"volume": -0.51, "a": -0.027}, "volume_above_measured_percent": -1.1}, {"method": "SCAN", "program": "VASP 6.6.1", "values": {"volume": 43.84, "a": 7.052}, "minus_measured": {"volume": -0.26, "a": -0.014}, "volume_above_measured_percent": -0.6}, {"method": "r²SCAN+rVV10, at 300 K with vibrations", "program": "Our DFT code; the learned potential PET-OMAD; the learned potential PET-MAD; the learned potential PET-OMat", "structure_from": "r²SCAN+rVV10", "calculation": "quasi-harmonic phonons", "notes": ["Learned potentials only chose its wavevectors and screened its stability."], "values": {"volume": 44.42}, "details": {"volume": "and 42.98 without them"}, "minus_measured": {"volume": 0.32}, "vCPU_hours": 9.5, "longest_run": "Our DFT code, r²SCAN+rVV10 single point (12 atoms, 24 k-points, 531 eV cutoff): 13 min on 4 vCPUs (Intel Xeon)"}], "hybrid functionals": [{"method": "B3LYP", "program": "our DFT code", "values": {"volume": 47.79, "a": 7.258}, "minus_measured": {"volume": 3.69, "a": 0.192}, "volume_above_measured_percent": 8.4, "vCPU_hours": 0.072, "longest_run": "Our DFT code, B3LYP relaxation (2 atoms, 3×3×3 k-mesh, 5 steps): 8 s on 16 vCPUs (Intel Xeon)"}, {"method": "HSE06", "program": "our DFT code", "values": {"volume": 45.71, "a": 7.151}, "minus_measured": {"volume": 1.61, "a": 0.085}, "volume_above_measured_percent": 3.7, "vCPU_hours": 0.084, "longest_run": "Our DFT code, HSE06 relaxation (2 atoms, 3×3×3 k-mesh, 4 steps): 8 s on 16 vCPUs (Intel Xeon)"}, {"method": "HSE06", "program": "VASP 6.6.1", "values": {"volume": 45.64, "a": 7.147}, "minus_measured": {"volume": 1.54, "a": 0.081}, "volume_above_measured_percent": 3.5}, {"method": "HSE06+D3", "program": "our DFT code", "values": {"volume": 41.2, "a": 6.908}, "minus_measured": {"volume": -2.9, "a": -0.158}, "volume_above_measured_percent": -6.6, "vCPU_hours": 0.13, "longest_run": "Our DFT code, HSE06+D3 relaxation (2 atoms, 4×4×4 k-mesh, 4 steps): 17 s on 16 vCPUs (Intel Xeon)"}, {"method": "HSEsol", "program": "our DFT code", "values": {"volume": 43.32, "a": 7.024}, "minus_measured": {"volume": -0.78, "a": -0.042}, "volume_above_measured_percent": -1.8, "vCPU_hours": 0.084, "longest_run": "Our DFT code, HSEsol relaxation (2 atoms, 3×3×3 k-mesh, 4 steps): 12 s on 16 vCPUs (Intel Xeon)"}, {"method": "PBE0", "program": "our DFT code", "values": {"volume": 45.64, "a": 7.147}, "minus_measured": {"volume": 1.54, "a": 0.081}, "volume_above_measured_percent": 3.5, "vCPU_hours": 0.12, "longest_run": "Our DFT code, PBE0 relaxation (2 atoms, 3×3×3 k-mesh, 4 steps): 19 s on 16 vCPUs (Intel Xeon)"}, {"method": "r²SCAN0", "program": "our DFT code", "values": {"volume": 44.55, "a": 7.09}, "minus_measured": {"volume": 0.45, "a": 0.024}, "volume_above_measured_percent": 1.0, "vCPU_hours": 0.051, "longest_run": "Our DFT code, r²SCAN single point (2 atoms, 5×5×5 k-mesh, spin-polarised): 5 s on 4 vCPUs (Intel Xeon Platinum 8488C)"}, {"method": "r²SCANh", "program": "our DFT code", "values": {"volume": 44.6, "a": 7.093}, "minus_measured": {"volume": 0.5, "a": 0.027}, "volume_above_measured_percent": 1.1, "vCPU_hours": 0.046, "longest_run": "Our DFT code, r²SCAN single point (2 atoms, 5×5×5 k-mesh, spin-polarised): 5 s on 4 vCPUs (Intel Xeon Platinum 8488C)"}], "quantum Monte Carlo and coupled clusters": [{"method": "AFQMC", "program": "Our DFT code; VASP 6.6.1", "structure_from": "r²SCAN+rVV10", "calculation": "AFQMC on the volume", "qualified_as": {"volume": "in a supercell of 8 atoms, carried to the infinite crystal by the RPA"}, "uncertainty_of_the_calculation": {"volume": 0.56}, "notes": ["Our DFT code calculated the energy by auxiliary-field quantum Monte Carlo (AFQMC) at 38.89, 42.98 and 47.50 Å³ per atom, in a supercell of 8 atoms at one k-point, with a basis made from PBEsol's orbitals. VASP carried it to the infinite crystal by the random-phase approximation (RPA) on Hartree–Fock orbitals."], "values": {"volume": 42.7}, "minus_measured": {"volume": -1.4}}]}, "without_a_value": [{"methods": ["OFR2 in VASP"], "why": "Our set-up doesn't run it."}]}